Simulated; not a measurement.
{"formula": "Mg3(BO3)2", "space_group": "Pnnm", "property": "permittivity and refractive index", "units": {}, "notes": ["A static permittivity can change greatly with temperature where a phonon is soft.", "The starting structure is a measured one from the Crystallography Open Database, with 22 atoms in the primitive cell.", "A method without structure_from relaxed the crystal itself. Its time sums all of its runs on this crystal, with any search of magnetic orders. A method with structure_from starts from that ground state, whose runs its time leaves out, and so does one with relaxed_again_from, which then relaxes the crystal by its own method. Runs on elements and free atoms, which many crystals share, are mostly left out too. Machines differ, so like runs' times can differ severalfold. K-points are counted before symmetry."], "notes_on_several_methods": [{"methods": ["B3LYP", "HSE06", "HSE06+D3", "HSEsol", "PBE0", "r²SCAN0", "r²SCANh"], "note": "The force constants come from a coarser k-mesh than usual, and are corrected by the change that r²SCAN shows between the two."}], "measured": [{"quantity": "static permittivity", "value": 7.2, "conditions": "by microwave dielectric measurement, on a polycrystal", "source": "Došler et al., Journal of the European Ceramic Society, 2010"}], "calculated": {"the local density approximation": [{"method": "LDA", "program": "our DFT code", "structure_from": "LDA", "calculation": "the dielectric response", "values": {"static permittivity": 7.25}, "details": {"static permittivity": "a mean over directions, with 7.51 along a, 7.3 along b and 6.96 along c of the calculated Pnnm cell"}, "minus_measured": {"static permittivity": 0.05}, "vCPU_hours": 0.08, "longest_run": "Our DFT code, LDA DFPT Γ-point phonons, permittivity and Born charges with their ground state (22 atoms, 48 k-points, further k-points of its own for the field's response): 18 s on 16 vCPUs (AMD EPYC)"}], "GGAs": [{"method": "BLYP", "program": "our DFT code", "structure_from": "BLYP", "calculation": "the dielectric response", "values": {"static permittivity": 8.09}, "details": {"static permittivity": "a mean over directions, with 8.34 along a, 7.99 along b and 7.95 along c of the calculated Pnnm cell"}, "minus_measured": {"static permittivity": 0.89}, "vCPU_hours": 0.089, "longest_run": "Our DFT code, BLYP DFPT Γ-point phonons, permittivity and Born charges with their ground state (22 atoms, 48 k-points, further k-points of its own for the field's response): 20 s on 16 vCPUs (AMD EPYC)"}, {"method": "PBE", "program": "our DFT code", "structure_from": "PBE", "calculation": "the dielectric response", "values": {"static permittivity": 7.83}, "details": {"static permittivity": "a mean over directions, with 8.12 along a, 7.7 along b and 7.68 along c of the calculated Pnnm cell"}, "minus_measured": {"static permittivity": 0.63}, "vCPU_hours": 0.28, "longest_run": "Our DFT code, PBE DFPT Γ-point phonons, permittivity and Born charges with their ground state (22 atoms, 48 k-points): 64 s on 16 vCPUs (AMD EPYC)"}, {"method": "PBEsol", "program": "our DFT code", "structure_from": "PBEsol", "calculation": "the dielectric response", "values": {"static permittivity": 7.52}, "details": {"static permittivity": "a mean over directions, with 7.8 along a, 7.46 along b and 7.29 along c of the calculated Pnnm cell"}, "minus_measured": {"static permittivity": 0.32}, "vCPU_hours": 0.071, "longest_run": "Our DFT code, PBEsol DFPT Γ-point phonons, permittivity and Born charges with their ground state (22 atoms, 48 k-points, further k-points of its own for the field's response): 16 s on 16 vCPUs (AMD EPYC)"}, {"method": "revPBE", "program": "our DFT code", "structure_from": "revPBE", "calculation": "the dielectric response", "values": {"static permittivity": 8.12}, "details": {"static permittivity": "a mean over directions, with 8.4 along a, 7.94 along b and 8 along c of the calculated Pnnm cell"}, "minus_measured": {"static permittivity": 0.92}, "vCPU_hours": 0.08, "longest_run": "Our DFT code, revPBE DFPT Γ-point phonons, permittivity and Born charges with their ground state (22 atoms, 48 k-points, further k-points of its own for the field's response): 18 s on 16 vCPUs (AMD EPYC)"}, {"method": "RPBE", "program": "our DFT code", "structure_from": "RPBE", "calculation": "the dielectric response", "values": {"static permittivity": 8.21}, "details": {"static permittivity": "a mean over directions, with 8.49 along a, 8.03 along b and 8.1 along c of the calculated Pnnm cell"}, "minus_measured": {"static permittivity": 1.01}, "vCPU_hours": 0.16, "longest_run": "Our DFT code, RPBE DFPT Γ-point phonons, permittivity and Born charges with their ground state (22 atoms, 48 k-points, further k-points of its own for the field's response): 35 s on 16 vCPUs (Intel Xeon)"}], "GGAs with dispersion forces": [{"method": "PBE+D3", "program": "our DFT code", "structure_from": "PBE+D3", "calculation": "the dielectric response", "values": {"static permittivity": 7.48}, "details": {"static permittivity": "a mean over directions, with 7.81 along a, 7.36 along b and 7.27 along c of the calculated Pnnm cell"}, "minus_measured": {"static permittivity": 0.28}, "vCPU_hours": 0.86, "longest_run": "Our DFT code, PBE+D3 DFPT Γ-point phonons, permittivity and Born charges with their ground state (22 atoms, 48 k-points): 3.2 min on 16 vCPUs (Intel Xeon)"}, {"method": "revPBE+D3", "program": "our DFT code", "structure_from": "revPBE+D3", "calculation": "the dielectric response", "values": {"static permittivity": 7.37}, "details": {"static permittivity": "a mean over directions, with 7.75 along a, 7.22 along b and 7.15 along c of the calculated Pnnm cell"}, "minus_measured": {"static permittivity": 0.17}, "vCPU_hours": 0.076, "longest_run": "Our DFT code, revPBE+D3 DFPT Γ-point phonons, permittivity and Born charges with their ground state (22 atoms, 48 k-points, further k-points of its own for the field's response): 17 s on 16 vCPUs (AMD EPYC)"}], "meta-GGAs": [{"method": "r²SCAN", "program": "our DFT code", "structure_from": "r²SCAN", "calculation": "the dielectric response", "values": {"static permittivity": 7.1}, "details": {"static permittivity": "a mean over directions, with 7.37 along a, 6.99 along b and 6.96 along c of the calculated Pnnm cell"}, "minus_measured": {"static permittivity": -0.1}, "vCPU_hours": 0.11, "longest_run": "Our DFT code, r²SCAN DFPT Γ-point phonons, permittivity and Born charges with their ground state (22 atoms, 48 k-points, further k-points of its own for the field's response): 25 s on 16 vCPUs (AMD EPYC)"}, {"method": "r²SCAN", "program": "VASP 6.6.1", "structure_from": "r²SCAN", "calculation": "the dielectric response", "notes": ["VASP calculated the response to a field from finite fields, and the vibrations at Γ from displacements in r²SCAN, for the crystal as our DFT code relaxed it."], "values": {"static permittivity": 7.06}, "details": {"static permittivity": "a mean over directions, with 7.36 along a, 6.92 along b and 6.91 along c of the calculated Pnnm cell"}, "minus_measured": {"static permittivity": -0.14}}, {"method": "r²SCAN+D3", "program": "our DFT code", "structure_from": "r²SCAN+D3", "calculation": "the dielectric response", "values": {"static permittivity": 6.97}, "details": {"static permittivity": "a mean over directions, with 7.25 along a, 6.86 along b and 6.8 along c of the calculated Pnnm cell"}, "minus_measured": {"static permittivity": -0.23}, "vCPU_hours": 0.15, "longest_run": "Our DFT code, r²SCAN+D3 DFPT Γ-point phonons, permittivity and Born charges with their ground state (22 atoms, 48 k-points, further k-points of its own for the field's response): 33 s on 16 vCPUs (AMD EPYC)"}, {"method": "r²SCAN+D4", "program": "our DFT code", "structure_from": "r²SCAN+D4", "calculation": "the dielectric response", "values": {"static permittivity": 7.02}, "details": {"static permittivity": "a mean over directions, with 7.29 along a, 6.9 along b and 6.85 along c of the calculated Pnnm cell"}, "minus_measured": {"static permittivity": -0.18}, "vCPU_hours": 0.89, "longest_run": "Our DFT code, r²SCAN+D4 finite-difference Γ-point phonons with their ground state (22 atoms, 48 k-points): 3.2 min on 16 vCPUs (Intel Xeon)"}, {"method": "r²SCAN+rVV10", "program": "our DFT code", "structure_from": "r²SCAN+rVV10", "calculation": "the dielectric response", "values": {"static permittivity": 7.0}, "details": {"static permittivity": "a mean over directions, with 7.28 along a, 6.88 along b and 6.83 along c of the calculated Pnnm cell"}, "minus_measured": {"static permittivity": -0.2}, "vCPU_hours": 0.25, "longest_run": "Our DFT code, r²SCAN+rVV10 finite-difference Γ-point phonons with their ground state (22 atoms, 48 k-points): 44 s on 16 vCPUs (AMD EPYC)"}], "hybrid functionals": [{"method": "B3LYP", "program": "our DFT code", "structure_from": "B3LYP", "calculation": "the dielectric response", "values": {"static permittivity": 7.51}, "details": {"static permittivity": "a mean over directions, with 7.71 along a, 7.44 along b and 7.38 along c of the calculated Pnnm cell"}, "minus_measured": {"static permittivity": 0.31}, "vCPU_hours": 2.8, "longest_run": "Our DFT code, B3LYP DFPT Γ-point phonons with their ground state (22 atoms, 16 k-points): 7.2 min on 16 vCPUs (AMD EPYC)"}, {"method": "HSE06", "program": "our DFT code", "structure_from": "HSE06", "calculation": "the dielectric response", "values": {"static permittivity": 7.27}, "details": {"static permittivity": "a mean over directions, with 7.49 along a, 7.2 along b and 7.1 along c of the calculated Pnnm cell"}, "minus_measured": {"static permittivity": 0.07}, "vCPU_hours": 1.6, "longest_run": "Our DFT code, HSE06 DFPT Γ-point phonons with their ground state (22 atoms, 16 k-points): 2.5 min on 16 vCPUs (AMD EPYC)"}, {"method": "HSE06+D3", "program": "our DFT code", "structure_from": "HSE06+D3", "calculation": "the dielectric response", "values": {"static permittivity": 6.93}, "details": {"static permittivity": "a mean over directions, with 7.2 along a, 6.9 along b and 6.7 along c of the calculated Pnnm cell"}, "minus_measured": {"static permittivity": -0.27}, "vCPU_hours": 2.5, "longest_run": "Our DFT code, HSE06+D3 DFPT Γ-point phonons with their ground state (22 atoms, 16 k-points): 6.0 min on 16 vCPUs (Intel Xeon)"}, {"method": "HSEsol", "program": "our DFT code", "structure_from": "HSEsol", "calculation": "the dielectric response", "values": {"static permittivity": 7.05}, "details": {"static permittivity": "a mean over directions, with 7.28 along a, 7.03 along b and 6.85 along c of the calculated Pnnm cell"}, "minus_measured": {"static permittivity": -0.15}, "vCPU_hours": 3.9, "longest_run": "Our DFT code, HSEsol DFPT Γ-point phonons with their ground state (22 atoms, 16 k-points): 8.3 min on 16 vCPUs (AMD EPYC)"}, {"method": "PBE0", "program": "our DFT code", "structure_from": "PBE0", "calculation": "the dielectric response", "values": {"static permittivity": 7.25}, "details": {"static permittivity": "a mean over directions, with 7.48 along a, 7.18 along b and 7.08 along c of the calculated Pnnm cell"}, "minus_measured": {"static permittivity": 0.05}, "vCPU_hours": 2.6, "longest_run": "Our DFT code, PBE0 DFPT Γ-point phonons with their ground state (22 atoms, 16 k-points): 6.7 min on 16 vCPUs (AMD EPYC)"}, {"method": "r²SCAN0", "program": "our DFT code", "structure_from": "r²SCAN0", "calculation": "the dielectric response", "values": {"static permittivity": 6.84}, "details": {"static permittivity": "a mean over directions, with 7.06 along a, 6.79 along b and 6.68 along c of the calculated Pnnm cell"}, "minus_measured": {"static permittivity": -0.36}, "vCPU_hours": 3.2, "longest_run": "Our DFT code, r²SCAN0 DFPT Γ-point phonons with their ground state (22 atoms, 16 k-points): 7.1 min on 16 vCPUs (AMD EPYC)"}, {"method": "r²SCANh", "program": "our DFT code", "structure_from": "r²SCANh", "calculation": "the dielectric response", "values": {"static permittivity": 6.99}, "details": {"static permittivity": "a mean over directions, with 7.23 along a, 6.9 along b and 6.83 along c of the calculated Pnnm cell"}, "minus_measured": {"static permittivity": -0.21}, "vCPU_hours": 5.0, "longest_run": "Our DFT code, r²SCANh DFPT Γ-point phonons with their ground state (22 atoms, 16 k-points): 9.7 min on 16 vCPUs (Intel Xeon)"}]}}